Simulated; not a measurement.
{"formula": "Mn2B", "space_group": "I4/mcm", "property": "cell", "units": {"volume": "Å³ per atom", "a": "Å", "c": "Å"}, "notes": ["The measured volume is a single paper's, mostly at room temperature, and other papers' can differ from it by 1 or 2%.", "A calculated cell leaves out zero-point and thermal expansion, unless its method names them.", "The starting structure is a measured one from the Crystallography Open Database, with 6 atoms in the primitive cell.", "Each ground state has the lowest of a few collinear magnetic orders, which needn't be the real crystal's.", "A method without structure_from relaxed the crystal itself. Its time sums all of its runs on this crystal, with any search of magnetic orders. A method with structure_from starts from that ground state, whose runs its time leaves out, and so does one with relaxed_again_from, which then relaxes the crystal by its own method. Runs on elements and free atoms, which many crystals share, are mostly left out too. Machines differ, so like runs' times can differ severalfold. K-points are counted before symmetry."], "measured": [{"quantity": "volume", "value": 9.29, "conditions": "at an unlisted temperature", "source": "Acta Chemica Scandinavica, 1950; COD 1511237"}, {"quantity": "a", "value": 5.148, "conditions": "at an unlisted temperature", "source": "Acta Chemica Scandinavica, 1950; COD 1511237"}, {"quantity": "c", "value": 4.208, "conditions": "at an unlisted temperature", "source": "Acta Chemica Scandinavica, 1950; COD 1511237"}], "calculated": {"learned potentials": [{"method": "MACE-MPA-0 (a learned potential that was trained on PBE), at its own relaxed structure and not DFT's", "program": "UPET 0.3.1; MACE 0.3.16; ASE 3.30", "calculation": "a look by learned potentials", "values": {"volume": 8.86}, "minus_measured": {"volume": -0.43}, "vCPU_hours": 0.36, "longest_run": "The learned potentials MACE-MPA-0, PET-MAD, PET-OMat and PET-OMATPES, relaxation in each (16 atoms): 43 s on 4 vCPUs (AMD EPYC)", "time_is_shared_with": ["PET-OMATPES", "PET-OMat"]}, {"method": "PET-OMat (a learned potential that was trained on PBE), at its own relaxed structure and not DFT's", "program": "UPET 0.3.1; MACE 0.3.16; ASE 3.30", "calculation": "a look by learned potentials", "values": {"volume": 8.79}, "minus_measured": {"volume": -0.5}, "vCPU_hours": 0.36, "longest_run": "The learned potentials MACE-MPA-0, PET-MAD, PET-OMat and PET-OMATPES, relaxation in each (16 atoms): 43 s on 4 vCPUs (AMD EPYC)", "time_is_shared_with": ["PET-OMATPES", "MACE-MPA-0"]}, {"method": "PET-OMATPES (a learned potential that was trained on r²SCAN), at its own relaxed structure and not DFT's", "program": "UPET 0.3.1; MACE 0.3.16; ASE 3.30", "calculation": "a look by learned potentials", "values": {"volume": 9.1}, "minus_measured": {"volume": -0.19}, "vCPU_hours": 0.36, "longest_run": "The learned potentials MACE-MPA-0, PET-MAD, PET-OMat and PET-OMATPES, relaxation in each (16 atoms): 43 s on 4 vCPUs (AMD EPYC)", "time_is_shared_with": ["PET-OMat", "MACE-MPA-0"]}], "the local density approximation": [{"method": "LDA", "program": "our DFT code", "values": {"volume": 8.3, "a": 4.972, "c": 4.027}, "minus_measured": {"volume": -0.99, "a": -0.176, "c": -0.181}, "volume_above_measured_percent": -10.7, "magnetic_order": "none", "vCPU_hours": 0.27, "longest_run": "Our DFT code, LDA relaxation (6 atoms, 9×9×9 k-mesh, spin-polarised, 7 steps): 16 s on 16 vCPUs (AMD EPYC)"}], "GGAs": [{"method": "AM05", "program": "VASP 6.6.1", "values": {"volume": 8.47, "a": 5.005, "c": 4.059}, "minus_measured": {"volume": -0.82, "a": -0.143, "c": -0.149}, "volume_above_measured_percent": -8.8, "magnetic_order": "none"}, {"method": "BLYP", "program": "our DFT code", "values": {"volume": 9.23, "a": 5.118, "c": 4.228}, "minus_measured": {"volume": -0.06, "a": -0.03, "c": 0.02}, "volume_above_measured_percent": -0.7, "magnetic_order": "antiferromagnetic", "vCPU_hours": 0.65, "longest_run": "Our DFT code, BLYP single point (6 atoms, 12×12×12 k-mesh, spin-polarised): 44 s on 4 vCPUs (Intel Xeon)"}, {"method": "PBE", "program": "VASP 6.6.1", "values": {"volume": 8.88, "a": 5.067, "c": 4.15}, "minus_measured": {"volume": -0.41, "a": -0.081, "c": -0.058}, "volume_above_measured_percent": -4.5, "magnetic_order": "antiferromagnetic"}, {"method": "PBE", "program": "our DFT code", "values": {"volume": 8.87, "a": 5.064, "c": 4.151}, "minus_measured": {"volume": -0.42, "a": -0.084, "c": -0.057}, "volume_above_measured_percent": -4.6, "magnetic_order": "antiferromagnetic", "vCPU_hours": 0.38, "longest_run": "Our DFT code, PBE single point with band energies (6 atoms, 12×12×12 k-mesh, bands at 621 k-points, spin-polarised): 24 s on 16 vCPUs (AMD EPYC)"}, {"method": "PBEsol", "program": "our DFT code", "values": {"volume": 8.52, "a": 5.011, "c": 4.072}, "minus_measured": {"volume": -0.77, "a": -0.137, "c": -0.136}, "volume_above_measured_percent": -8.3, "magnetic_order": "antiferromagnetic, undecided", "vCPU_hours": 0.46, "longest_run": "Our DFT code, PBEsol single point (6 atoms, 12×12×12 k-mesh, spin-polarised): 21 s on 4 vCPUs (AMD EPYC)"}, {"method": "PBEsol", "program": "VASP 6.6.1", "values": {"volume": 8.53, "a": 5.013, "c": 4.073}, "minus_measured": {"volume": -0.76, "a": -0.135, "c": -0.135}, "volume_above_measured_percent": -8.2, "magnetic_order": "antiferromagnetic, undecided"}, {"method": "revPBE", "program": "our DFT code", "values": {"volume": 9.05, "a": 5.092, "c": 4.189}, "minus_measured": {"volume": -0.24, "a": -0.056, "c": -0.019}, "volume_above_measured_percent": -2.6, "magnetic_order": "antiferromagnetic", "vCPU_hours": 0.45, "longest_run": "Our DFT code, revPBE single point with band energies (6 atoms, 12×12×12 k-mesh, bands at 621 k-points, spin-polarised): 23 s on 16 vCPUs (AMD EPYC)"}, {"method": "RPBE", "program": "our DFT code", "values": {"volume": 9.12, "a": 5.103, "c": 4.203}, "minus_measured": {"volume": -0.17, "a": -0.045, "c": -0.005}, "volume_above_measured_percent": -1.8, "magnetic_order": "antiferromagnetic", "vCPU_hours": 0.58, "longest_run": "Our DFT code, RPBE single point (6 atoms, 12×12×12 k-mesh, spin-polarised): 45 s on 4 vCPUs (Intel Xeon)"}], "GGAs with dispersion forces": [{"method": "BEEF-vdW", "program": "VASP 6.6.1", "values": {"volume": 9.03, "a": 5.087, "c": 4.186}, "minus_measured": {"volume": -0.26, "a": -0.061, "c": -0.022}, "volume_above_measured_percent": -2.9, "magnetic_order": "antiferromagnetic"}, {"method": "optB86b-vdW", "program": "VASP 6.6.1", "values": {"volume": 8.71, "a": 5.041, "c": 4.113}, "minus_measured": {"volume": -0.58, "a": -0.107, "c": -0.095}, "volume_above_measured_percent": -6.3, "magnetic_order": "antiferromagnetic"}, {"method": "optB88-vdW", "program": "VASP 6.6.1", "values": {"volume": 8.85, "a": 5.062, "c": 4.143}, "minus_measured": {"volume": -0.44, "a": -0.086, "c": -0.065}, "volume_above_measured_percent": -4.8, "magnetic_order": "antiferromagnetic"}, {"method": "PBE+D3", "program": "our DFT code", "values": {"volume": 8.65, "a": 5.027, "c": 4.105}, "minus_measured": {"volume": -0.64, "a": -0.121, "c": -0.103}, "volume_above_measured_percent": -7.0, "magnetic_order": "antiferromagnetic", "vCPU_hours": 0.41, "longest_run": "Our DFT code, PBE+D3 relaxation (6 atoms, 9×9×9 k-mesh, spin-polarised, 8 steps): 20 s on 16 vCPUs (Intel Xeon)"}, {"method": "rev-vdW-DF2", "program": "VASP 6.6.1", "values": {"volume": 8.7, "a": 5.041, "c": 4.111}, "minus_measured": {"volume": -0.59, "a": -0.107, "c": -0.097}, "volume_above_measured_percent": -6.3, "magnetic_order": "antiferromagnetic"}, {"method": "revPBE+D3", "program": "our DFT code", "values": {"volume": 8.6, "a": 5.019, "c": 4.097}, "minus_measured": {"volume": -0.69, "a": -0.129, "c": -0.111}, "volume_above_measured_percent": -7.4, "magnetic_order": "antiferromagnetic", "vCPU_hours": 0.41, "longest_run": "Our DFT code, revPBE+D3 relaxation (6 atoms, 9×9×9 k-mesh, spin-polarised, 7 steps): 18 s on 4 vCPUs (AMD EPYC)"}, {"method": "rVV10", "program": "VASP 6.6.1", "values": {"volume": 8.94, "a": 5.08, "c": 4.156}, "minus_measured": {"volume": -0.35, "a": -0.068, "c": -0.052}, "volume_above_measured_percent": -3.8, "magnetic_order": "antiferromagnetic"}, {"method": "vdW-DF-cx", "program": "VASP 6.6.1", "values": {"volume": 8.61, "a": 5.027, "c": 4.09}, "minus_measured": {"volume": -0.68, "a": -0.121, "c": -0.118}, "volume_above_measured_percent": -7.3, "magnetic_order": "antiferromagnetic"}, {"method": "vdW-DF2", "program": "VASP 6.6.1", "values": {"volume": 9.35, "a": 5.141, "c": 4.243}, "minus_measured": {"volume": 0.06, "a": -0.007, "c": 0.035}, "volume_above_measured_percent": 0.6, "magnetic_order": "antiferromagnetic"}, {"method": "vdW-DF3-opt2", "program": "VASP 6.6.1", "values": {"volume": 8.67, "a": 5.036, "c": 4.104}, "minus_measured": {"volume": -0.62, "a": -0.112, "c": -0.104}, "volume_above_measured_percent": -6.7, "magnetic_order": "antiferromagnetic"}], "meta-GGAs": [{"method": "LAK", "program": "VASP 6.6.1", "values": {"volume": 10.36, "a": 5.345, "c": 4.351}, "minus_measured": {"volume": 1.07, "a": 0.197, "c": 0.143}, "volume_above_measured_percent": 11.4, "magnetic_order": "antiferromagnetic"}, {"method": "MS2", "program": "VASP 6.6.1", "notes": ["In our tests on magnetic metals, MS2's runs in VASP on one structure settled in states up to 0.17 eV per atom apart."], "values": {"volume": 9.15, "a": 5.087, "c": 4.243}, "minus_measured": {"volume": -0.14, "a": -0.061, "c": 0.035}, "volume_above_measured_percent": -1.5, "magnetic_order": "antiferromagnetic"}, {"method": "revTPSS", "program": "VASP 6.6.1", "values": {"volume": 8.73, "a": 5.033, "c": 4.134}, "minus_measured": {"volume": -0.56, "a": -0.115, "c": -0.074}, "volume_above_measured_percent": -6.1, "magnetic_order": "antiferromagnetic"}, {"method": "r²SCAN", "program": "our DFT code", "values": {"volume": 9.16, "a": 5.097, "c": 4.229}, "minus_measured": {"volume": -0.13, "a": -0.051, "c": 0.021}, "volume_above_measured_percent": -1.5, "magnetic_order": "ferrimagnetic", "vCPU_hours": 0.51, "longest_run": "Our DFT code, r²SCAN single point (6 atoms, 12×12×12 k-mesh, spin-polarised): 34 s on 4 vCPUs (AMD EPYC)"}, {"method": "r²SCAN", "program": "VASP 6.6.1", "values": {"volume": 9.19, "a": 5.102, "c": 4.235}, "minus_measured": {"volume": -0.1, "a": -0.046, "c": 0.027}, "volume_above_measured_percent": -1.1, "magnetic_order": "ferrimagnetic"}, {"method": "r²SCAN", "program": "ABINIT 10.8.3", "values": {"volume": 9.2, "a": 5.106, "c": 4.235}, "minus_measured": {"volume": -0.09, "a": -0.042, "c": 0.027}, "volume_above_measured_percent": -1.0, "magnetic_order": "ferrimagnetic"}, {"method": "r²SCAN+D3", "program": "our DFT code", "values": {"volume": 9.04, "a": 5.078, "c": 4.208}, "minus_measured": {"volume": -0.25, "a": -0.07, "c": 0.0}, "volume_above_measured_percent": -2.7, "magnetic_order": "ferrimagnetic", "vCPU_hours": 0.59, "longest_run": "Our DFT code, r²SCAN+D3 single point (6 atoms, 192 k-points, spin-polarised): 37 s on 4 vCPUs (AMD EPYC)"}, {"method": "r²SCAN+D4", "program": "our DFT code", "values": {"volume": 9.07, "a": 5.081, "c": 4.214}, "minus_measured": {"volume": -0.22, "a": -0.067, "c": 0.006}, "volume_above_measured_percent": -2.5, "magnetic_order": "ferrimagnetic", "vCPU_hours": 0.8, "longest_run": "Our DFT code, r²SCAN+D4 relaxation (6 atoms, 9×9×9 k-mesh, spin-polarised, 8 steps): 42 s on 16 vCPUs (Intel Xeon)"}, {"method": "r²SCAN+rVV10", "program": "our DFT code", "values": {"volume": 9.08, "a": 5.085, "c": 4.215}, "minus_measured": {"volume": -0.21, "a": -0.063, "c": 0.007}, "volume_above_measured_percent": -2.3, "magnetic_order": "ferrimagnetic", "vCPU_hours": 1.0, "longest_run": "Our DFT code, r²SCAN+rVV10 single point (6 atoms, 192 k-points, spin-polarised): 71 s on 4 vCPUs (AMD EPYC)"}, {"method": "SCAN", "program": "VASP 6.6.1", "values": {"volume": 9.16, "a": 5.093, "c": 4.239}, "minus_measured": {"volume": -0.13, "a": -0.055, "c": 0.031}, "volume_above_measured_percent": -1.4, "magnetic_order": "antiferromagnetic"}], "hybrid functionals": [{"method": "B3LYP", "program": "our DFT code", "values": {"volume": 11.39, "a": 5.375, "c": 4.733}, "minus_measured": {"volume": 2.1, "a": 0.227, "c": 0.525}, "volume_above_measured_percent": 22.6, "magnetic_order": "ferromagnetic", "vCPU_hours": 6.1, "longest_run": "Our DFT code, B3LYP relaxation (6 atoms, 6×6×6 k-mesh, spin-polarised, 7 steps): 5.5 min on 16 vCPUs (AMD EPYC)"}, {"method": "HSE06", "program": "our DFT code", "values": {"volume": 11.31, "a": 5.383, "c": 4.684}, "minus_measured": {"volume": 2.02, "a": 0.235, "c": 0.476}, "volume_above_measured_percent": 21.7, "magnetic_order": "ferromagnetic", "vCPU_hours": 5.8, "longest_run": "Our DFT code, HSE06 relaxation (6 atoms, 6×6×6 k-mesh, spin-polarised, 8 steps): 5.4 min on 16 vCPUs (AMD EPYC)"}, {"method": "HSE06+D3", "program": "our DFT code", "values": {"volume": 10.93, "a": 5.327, "c": 4.621}, "minus_measured": {"volume": 1.64, "a": 0.179, "c": 0.413}, "volume_above_measured_percent": 17.6, "magnetic_order": "ferromagnetic", "vCPU_hours": 6.1, "longest_run": "Our DFT code, HSE06+D3 relaxation (6 atoms, 6×6×6 k-mesh, spin-polarised, 11 steps): 5.0 min on 16 vCPUs (AMD EPYC)"}, {"method": "HSEsol", "program": "our DFT code", "values": {"volume": 10.89, "a": 5.325, "c": 4.607}, "minus_measured": {"volume": 1.6, "a": 0.177, "c": 0.399}, "volume_above_measured_percent": 17.1, "magnetic_order": "ferromagnetic", "vCPU_hours": 7.3, "longest_run": "Our DFT code, HSEsol relaxation (6 atoms, 6×6×6 k-mesh, spin-polarised, 15 steps): 11 min on 16 vCPUs (Intel Xeon)"}, {"method": "PBE0", "program": "our DFT code", "values": {"volume": 11.35, "a": 5.393, "c": 4.682}, "minus_measured": {"volume": 2.06, "a": 0.245, "c": 0.474}, "volume_above_measured_percent": 22.1, "magnetic_order": "ferromagnetic", "vCPU_hours": 7.9, "longest_run": "Our DFT code, PBE0 relaxation (6 atoms, 6×6×6 k-mesh, spin-polarised, 6 steps): 8.6 min on 16 vCPUs (AMD EPYC)"}, {"method": "r²SCAN0", "program": "our DFT code", "values": {"volume": 11.92, "a": 5.459, "c": 4.801}, "minus_measured": {"volume": 2.63, "a": 0.311, "c": 0.593}, "volume_above_measured_percent": 28.3, "magnetic_order": "ferromagnetic", "vCPU_hours": 10, "longest_run": "Our DFT code, r²SCAN0 relaxation (6 atoms, 6×6×6 k-mesh, spin-polarised, 10 steps): 17 min on 16 vCPUs (Intel Xeon)"}, {"method": "r²SCANh", "program": "our DFT code", "values": {"volume": 9.51, "a": 5.155, "c": 4.296}, "minus_measured": {"volume": 0.22, "a": 0.007, "c": 0.088}, "volume_above_measured_percent": 2.3, "magnetic_order": "antiferromagnetic, undecided", "vCPU_hours": 4.2, "longest_run": "Our DFT code, r²SCANh relaxation (6 atoms, 6×6×6 k-mesh, spin-polarised, 9 steps): 3.9 min on 16 vCPUs (Intel Xeon)"}]}, "without_a_value": [{"methods": ["PBE+U in our DFT code"], "why": "Our set-up doesn't run it: PBE+U's Hubbard U and elements' energies were fitted to oxides, and don't hold in an alloy."}, {"methods": ["r²SCAN-L in VASP"], "why": "Our set-up doesn't run it."}, {"methods": ["OFR2 in VASP"], "why": "Our set-up doesn't run it."}], "notes_on_the_results": {"notes_on_several_methods": [{"methods": ["r²SCAN", "r²SCAN+D3", "r²SCAN+D4", "r²SCAN+rVV10"], "note": "Its ground state is ferrimagnetic by opposed spins, unequal in size or number, on sites that are all alike in the starting structure."}]}}